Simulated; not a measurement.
{"formula": "URu2Si2", "space_group": "I4/mmm", "property": "magnetic order and moments", "units": {}, "notes": ["The measured volume is a single paper's, mostly at room temperature, and other papers' can differ from it by 1 or 2%.", "The starting structure is a measured one from the Crystallography Open Database, with 5 atoms in the primitive cell.", "Each ground state has the lowest of a few collinear magnetic orders, which needn't be the real crystal's.", "A method without structure_from relaxed the crystal itself. Its time sums all of its runs on this crystal, with any search of magnetic orders. A method with structure_from starts from that ground state, whose runs its time leaves out, and so does one with relaxed_again_from, which then relaxes the crystal by its own method. Runs on elements and free atoms, which many crystals share, are mostly left out too. Machines differ, so like runs' times can differ severalfold. K-points are counted before symmetry."], "measured": [{"quantity": "magnetic order", "value": "none", "conditions": "with a hidden order of unknown kind below 17.5 K", "source": "quoted by Knafo et al., Nature Communications, 2016"}], "calculated": {"the local density approximation": [{"method": "LDA, among collinear orders", "program": "our DFT code", "values": {"magnetic order": "antiferromagnetic"}, "volume_above_measured_percent": -4.7, "vCPU_hours": 0.78, "longest_run": "Our DFT code, LDA single point (10 atoms, 576 k-points, spin-polarised): 84 s on 4 vCPUs (Intel Xeon)"}], "GGAs": [{"method": "BLYP, among collinear orders", "program": "our DFT code", "values": {"magnetic order": "antiferromagnetic"}, "volume_above_measured_percent": 6.1, "vCPU_hours": 0.85, "longest_run": "Our DFT code, BLYP single point (10 atoms, 256 k-points, spin-polarised, light settings): 47 s on 4 vCPUs (Intel Xeon)"}, {"method": "PBE, among collinear orders", "program": "our DFT code", "values": {"magnetic order": "antiferromagnetic"}, "volume_above_measured_percent": 0.7, "vCPU_hours": 0.54, "longest_run": "Our DFT code, PBE relaxation (5 atoms, 512 k-points, spin-polarised, 6 steps): 39 s on 4 vCPUs (AMD EPYC)"}, {"method": "PBEsol, among collinear orders", "program": "our DFT code", "values": {"magnetic order": "antiferromagnetic"}, "volume_above_measured_percent": -2.7, "vCPU_hours": 0.92, "longest_run": "Our DFT code, PBEsol single point (10 atoms, 576 k-points, spin-polarised): 95 s on 4 vCPUs (Intel Xeon)"}, {"method": "revPBE, among collinear orders", "program": "our DFT code", "values": {"magnetic order": "antiferromagnetic"}, "volume_above_measured_percent": 2.0, "vCPU_hours": 0.79, "longest_run": "Our DFT code, revPBE relaxation (5 atoms, 512 k-points, spin-polarised, 6 steps): 55 s on 4 vCPUs (Intel Xeon)"}, {"method": "RPBE, among collinear orders", "program": "our DFT code", "values": {"magnetic order": "antiferromagnetic"}, "volume_above_measured_percent": 2.5, "vCPU_hours": 0.67, "longest_run": "Our DFT code, RPBE relaxation (5 atoms, 512 k-points, spin-polarised, 8 steps): 69 s on 4 vCPUs (Intel Xeon)"}], "GGAs with dispersion forces": [{"method": "BEEF-vdW, among collinear orders", "program": "VASP 6.6.1", "qualified_as": {"magnetic order": "undecided"}, "values": {"magnetic order": "antiferromagnetic"}, "volume_above_measured_percent": 2.0}, {"method": "optB86b-vdW, among collinear orders", "program": "VASP 6.6.1", "values": {"magnetic order": "antiferromagnetic"}, "volume_above_measured_percent": -0.7}, {"method": "optB88-vdW, among collinear orders", "program": "VASP 6.6.1", "values": {"magnetic order": "antiferromagnetic"}, "volume_above_measured_percent": 1.3}, {"method": "PBE+D3, among collinear orders", "program": "our DFT code", "values": {"magnetic order": "antiferromagnetic"}, "volume_above_measured_percent": -2.4, "vCPU_hours": 0.55, "longest_run": "Our DFT code, PBE+D3 single point (10 atoms, 576 k-points, spin-polarised): 63 s on 4 vCPUs (AMD EPYC)"}, {"method": "rev-vdW-DF2, among collinear orders", "program": "VASP 6.6.1", "values": {"magnetic order": "antiferromagnetic"}, "volume_above_measured_percent": -0.6}, {"method": "revPBE+D3, among collinear orders", "program": "our DFT code", "values": {"magnetic order": "antiferromagnetic"}, "volume_above_measured_percent": -3.8, "vCPU_hours": 0.58, "longest_run": "Our DFT code, revPBE+D3 single point (10 atoms, 576 k-points, spin-polarised): 64 s on 4 vCPUs (AMD EPYC)"}, {"method": "rVV10, among collinear orders", "program": "VASP 6.6.1", "values": {"magnetic order": "antiferromagnetic"}, "volume_above_measured_percent": 3.1}, {"method": "vdW-DF2, among collinear orders", "program": "VASP 6.6.1", "qualified_as": {"magnetic order": "undecided"}, "values": {"magnetic order": "ferromagnetic"}, "volume_above_measured_percent": 9.3}], "meta-GGAs": [{"method": "LAK, among collinear orders", "program": "VASP 6.6.1", "qualified_as": {"magnetic order": "undecided"}, "values": {"magnetic order": "antiferromagnetic"}, "volume_above_measured_percent": 3.9}, {"method": "MS2, among collinear orders", "program": "VASP 6.6.1", "notes": ["In our tests on magnetic metals, MS2's runs in VASP on one structure settled in states up to 0.17 eV per atom apart."], "values": {"magnetic order": "antiferromagnetic"}, "volume_above_measured_percent": -1.8}, {"method": "revTPSS, among collinear orders", "program": "VASP 6.6.1", "values": {"magnetic order": "antiferromagnetic"}, "volume_above_measured_percent": -2.2}, {"method": "r²SCAN+D3, among collinear orders", "program": "our DFT code", "qualified_as": {"magnetic order": "undecided"}, "values": {"magnetic order": "ferromagnetic"}, "volume_above_measured_percent": -0.3, "vCPU_hours": 1.7, "longest_run": "Our DFT code, r²SCAN+D3 relaxation (20 atoms, 120 k-points, spin-polarised, 5 steps): 76 s on 16 vCPUs (AMD EPYC)"}, {"method": "r²SCAN+D4, among collinear orders", "program": "our DFT code", "qualified_as": {"magnetic order": "undecided"}, "values": {"magnetic order": "ferromagnetic"}, "volume_above_measured_percent": 0.3, "vCPU_hours": 1.9, "longest_run": "Our DFT code, r²SCAN+D4 relaxation (20 atoms, 120 k-points, spin-polarised, 5 steps): 1.9 min on 16 vCPUs (Intel Xeon)"}, {"method": "r²SCAN+rVV10, among collinear orders", "program": "our DFT code", "qualified_as": {"magnetic order": "undecided"}, "values": {"magnetic order": "ferromagnetic"}, "volume_above_measured_percent": 0.3, "vCPU_hours": 2.6, "longest_run": "Our DFT code, r²SCAN+rVV10 relaxation (20 atoms, 120 k-points, spin-polarised, 5 steps): 1.9 min on 16 vCPUs (AMD EPYC)"}, {"method": "r²SCAN, among collinear orders", "program": "our DFT code", "qualified_as": {"magnetic order": "undecided"}, "values": {"magnetic order": "ferromagnetic"}, "volume_above_measured_percent": 1.2, "vCPU_hours": 1.7, "longest_run": "Our DFT code, r²SCAN relaxation (20 atoms, 120 k-points, spin-polarised, 4 steps): 85 s on 16 vCPUs (AMD EPYC)"}, {"method": "SCAN, among collinear orders", "program": "VASP 6.6.1", "qualified_as": {"magnetic order": "its energy against the other sort of order wasn't established"}, "notes": ["In our first four compounds of uranium, SCAN in VASP lay unusually far from r²SCAN, by 0.6 to 0.9 eV per U and 3 to 5% in volume. We haven't checked whether that comes from the functional or from its PAW file, which was made for PBE."], "caution": "Some of these results are doubtful; see the notes after them.", "values": {"magnetic order": "ferromagnetic"}, "volume_above_measured_percent": -0.5, "notes_on_the_results": {"notes": ["Another order, which lay 5.6 meV per U above parallel spins in the rougher runs, has no final run on this state's structure. So their lead may be smaller, and none is counted."]}}], "hybrid functionals": [{"method": "B3LYP, among a few collinear orders from r²SCAN's search", "program": "our DFT code", "qualified_as": {"magnetic order": "undecided"}, "values": {"magnetic order": "ferromagnetic"}, "volume_above_measured_percent": 5.0, "vCPU_hours": 42, "longest_run": "Our DFT code, B3LYP relaxation (20 atoms, 64 k-points, spin-polarised, 6 steps): 39 min on 32 vCPUs (Intel Xeon)"}, {"method": "HSE06+D3, among a few collinear orders from r²SCAN's search", "program": "our DFT code", "qualified_as": {"magnetic order": "undecided"}, "values": {"magnetic order": "ferromagnetic"}, "volume_above_measured_percent": -3.6, "vCPU_hours": 30, "longest_run": "Our DFT code, HSE06+D3 relaxation (20 atoms, 64 k-points, spin-polarised, 6 steps): 31 min on 32 vCPUs (Intel Xeon)"}, {"method": "HSE06, among a few collinear orders from r²SCAN's search", "program": "our DFT code", "qualified_as": {"magnetic order": "undecided"}, "values": {"magnetic order": "ferromagnetic"}, "volume_above_measured_percent": 0.4, "vCPU_hours": 22, "longest_run": "Our DFT code, HSE06 relaxation (20 atoms, 64 k-points, spin-polarised, 6 steps): 23 min on 32 vCPUs (AMD EPYC)"}, {"method": "HSEsol, among a few collinear orders from r²SCAN's search", "program": "our DFT code", "qualified_as": {"magnetic order": "undecided"}, "values": {"magnetic order": "ferromagnetic"}, "volume_above_measured_percent": -1.7, "vCPU_hours": 36, "longest_run": "Our DFT code, HSEsol relaxation (20 atoms, 64 k-points, spin-polarised, 6 steps): 37 min on 32 vCPUs (AMD EPYC)"}, {"method": "PBE0, among a few collinear orders from r²SCAN's search", "program": "our DFT code", "qualified_as": {"magnetic order": "undecided"}, "values": {"magnetic order": "ferromagnetic"}, "volume_above_measured_percent": 0.5, "vCPU_hours": 62, "longest_run": "Our DFT code, PBE0 relaxation (20 atoms, 64 k-points, spin-polarised, 5 steps): 63 min on 32 vCPUs (Intel Xeon)"}, {"method": "r²SCAN0, among a few collinear orders from r²SCAN's search", "program": "our DFT code", "qualified_as": {"magnetic order": "undecided"}, "values": {"magnetic order": "ferromagnetic"}, "volume_above_measured_percent": 0.6, "vCPU_hours": 52, "longest_run": "Our DFT code, r²SCAN0 relaxation (20 atoms, 64 k-points, spin-polarised, 6 steps): 50 min on 32 vCPUs (Intel Xeon)"}, {"method": "r²SCANh, among a few collinear orders from r²SCAN's search", "program": "our DFT code", "qualified_as": {"magnetic order": "undecided"}, "values": {"magnetic order": "ferromagnetic"}, "volume_above_measured_percent": 1.1, "vCPU_hours": 34, "longest_run": "Our DFT code, r²SCANh relaxation (20 atoms, 64 k-points, spin-polarised, 6 steps): 42 min on 32 vCPUs (AMD EPYC)"}]}, "without_a_value": [{"methods": ["AM05 in VASP", "vdW-DF-cx in VASP", "vdW-DF3-opt2 in VASP", "OFR2 in VASP"], "why": "It gave no result. The electrons settled in another state when the bands were calculated."}, {"methods": ["r²SCAN-L in VASP"], "why": "It gave no result. The electrons did not reach self-consistency."}], "notes_on_the_results": {"notes_on_several_methods": [{"methods": "all", "note": "The real moments on uranium, and their order, may be quite different, and in many such metals they vanish."}]}}